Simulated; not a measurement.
{"formula": "CeRh3", "space_group": "Pm-3m", "property": "cell", "units": {"volume": "Å³ per atom", "a": "Å"}, "notes": ["The measured volume is a single paper's, mostly at room temperature, and other papers' can differ from it by 1 or 2%.", "A calculated cell leaves out zero-point and thermal expansion, unless its method names them.", "The starting structure is a measured one from the Crystallography Open Database, with 4 atoms in the primitive cell.", "Each ground state has the lowest of a few collinear magnetic orders, which needn't be the real crystal's.", "A method without structure_from relaxed the crystal itself. Its time sums all of its runs on this crystal, with any search of magnetic orders. A method with structure_from starts from that ground state, whose runs its time leaves out, and so does one with relaxed_again_from, which then relaxes the crystal by its own method. Runs on elements and free atoms, which many crystals share, are mostly left out too. Machines differ, so like runs' times can differ severalfold. K-points are counted before symmetry."], "measured": [{"quantity": "volume", "value": 16.28, "conditions": "at an unlisted temperature", "source": "Harris et al., Journal of the Less-Common Metals 29, 299, 1972; COD 1524497"}, {"quantity": "a", "value": 4.023, "conditions": "at an unlisted temperature", "source": "Harris et al., Journal of the Less-Common Metals 29, 299, 1972; COD 1524497"}], "calculated": {"learned potentials": [{"method": "MACE-MPA-0 (a learned potential that was trained on PBE), at its own relaxed structure and not DFT's", "program": "UPET 0.3.1; MACE 0.3.16; ASE 3.30", "calculation": "a look by learned potentials", "values": {"volume": 16.91}, "minus_measured": {"volume": 0.63}, "vCPU_hours": 0.35, "longest_run": "The learned potentials MACE-MPA-0, PET-OMat and PET-OMATPES, relaxation in each (36 atoms): 35 s on 4 vCPUs (AMD EPYC)", "time_is_shared_with": ["PET-OMATPES", "PET-OMat"]}, {"method": "PET-OMat (a learned potential that was trained on PBE), at its own relaxed structure and not DFT's", "program": "UPET 0.3.1; MACE 0.3.16; ASE 3.30", "calculation": "a look by learned potentials", "values": {"volume": 16.72}, "minus_measured": {"volume": 0.44}, "vCPU_hours": 0.35, "longest_run": "The learned potentials MACE-MPA-0, PET-OMat and PET-OMATPES, relaxation in each (36 atoms): 35 s on 4 vCPUs (AMD EPYC)", "time_is_shared_with": ["PET-OMATPES", "MACE-MPA-0"]}, {"method": "PET-OMATPES (a learned potential that was trained on r²SCAN), at its own relaxed structure and not DFT's", "program": "UPET 0.3.1; MACE 0.3.16; ASE 3.30", "calculation": "a look by learned potentials", "values": {"volume": 16.43}, "minus_measured": {"volume": 0.15}, "vCPU_hours": 0.35, "longest_run": "The learned potentials MACE-MPA-0, PET-OMat and PET-OMATPES, relaxation in each (36 atoms): 35 s on 4 vCPUs (AMD EPYC)", "time_is_shared_with": ["PET-OMat", "MACE-MPA-0"]}], "the local density approximation": [{"method": "LDA", "program": "our DFT code", "values": {"volume": 15.63, "a": 3.969}, "minus_measured": {"volume": -0.65, "a": -0.054}, "volume_above_measured_percent": -4.0, "magnetic_order": "none", "vCPU_hours": 0.34, "longest_run": "Our DFT code, LDA single point (8 atoms, 432 k-points, spin-polarised, light settings): 72 s on 4 vCPUs (Intel Xeon)"}], "GGAs": [{"method": "AM05", "program": "VASP 6.6.1", "values": {"volume": 15.9, "a": 3.991}, "minus_measured": {"volume": -0.38, "a": -0.032}, "volume_above_measured_percent": -2.3, "magnetic_order": "none"}, {"method": "BLYP", "program": "our DFT code", "values": {"volume": 17.82, "a": 4.146}, "minus_measured": {"volume": 1.54, "a": 0.123}, "volume_above_measured_percent": 9.4, "magnetic_order": "none", "vCPU_hours": 0.34, "longest_run": "Our DFT code, BLYP single point (8 atoms, 216 k-points, spin-polarised, light settings): 61 s on 4 vCPUs (Intel Xeon)"}, {"method": "PBE", "program": "VASP 6.6.1", "values": {"volume": 16.74, "a": 4.06}, "minus_measured": {"volume": 0.46, "a": 0.037}, "volume_above_measured_percent": 2.8, "magnetic_order": "none"}, {"method": "PBE", "program": "our DFT code", "values": {"volume": 16.73, "a": 4.06}, "minus_measured": {"volume": 0.45, "a": 0.037}, "volume_above_measured_percent": 2.8, "magnetic_order": "none", "vCPU_hours": 0.29, "longest_run": "Our DFT code, PBE single point (8 atoms, 216 k-points, spin-polarised, light settings): 51 s on 4 vCPUs (Intel Xeon)"}, {"method": "PBEsol", "program": "our DFT code", "values": {"volume": 15.98, "a": 3.998}, "minus_measured": {"volume": -0.3, "a": -0.025}, "volume_above_measured_percent": -1.8, "magnetic_order": "none", "vCPU_hours": 0.1, "longest_run": "Our DFT code, PBEsol relaxation (4 atoms, 3,456 k-points, 4 steps): 40 s on 4 vCPUs (Intel Xeon)"}, {"method": "PBEsol", "program": "VASP 6.6.1", "values": {"volume": 15.99, "a": 3.999}, "minus_measured": {"volume": -0.29, "a": -0.024}, "volume_above_measured_percent": -1.8, "magnetic_order": "none"}, {"method": "revPBE", "program": "our DFT code", "values": {"volume": 16.98, "a": 4.08}, "minus_measured": {"volume": 0.7, "a": 0.057}, "volume_above_measured_percent": 4.3, "magnetic_order": "none", "vCPU_hours": 0.27, "longest_run": "Our DFT code, revPBE single point (8 atoms, 216 k-points, spin-polarised, light settings): 51 s on 4 vCPUs (Intel Xeon)"}, {"method": "RPBE", "program": "our DFT code", "values": {"volume": 17.09, "a": 4.089}, "minus_measured": {"volume": 0.81, "a": 0.066}, "volume_above_measured_percent": 5.0, "magnetic_order": "none", "vCPU_hours": 0.29, "longest_run": "Our DFT code, RPBE single point (8 atoms, 216 k-points, spin-polarised, light settings): 51 s on 4 vCPUs (Intel Xeon)"}], "GGAs with dispersion forces": [{"method": "BEEF-vdW", "program": "VASP 6.6.1", "values": {"volume": 17.11, "a": 4.091}, "minus_measured": {"volume": 0.83, "a": 0.068}, "volume_above_measured_percent": 5.1, "magnetic_order": "none"}, {"method": "optB86b-vdW", "program": "VASP 6.6.1", "values": {"volume": 16.38, "a": 4.031}, "minus_measured": {"volume": 0.1, "a": 0.008}, "volume_above_measured_percent": 0.6, "magnetic_order": "none"}, {"method": "optB88-vdW", "program": "VASP 6.6.1", "values": {"volume": 16.78, "a": 4.064}, "minus_measured": {"volume": 0.5, "a": 0.041}, "volume_above_measured_percent": 3.1, "magnetic_order": "none"}, {"method": "PBE+D3", "program": "our DFT code", "values": {"volume": 16.15, "a": 4.013}, "minus_measured": {"volume": -0.13, "a": -0.01}, "volume_above_measured_percent": -0.8, "magnetic_order": "none", "vCPU_hours": 0.11, "longest_run": "Our DFT code, PBE+D3 relaxation (4 atoms, 3,456 k-points, 4 steps): 41 s on 4 vCPUs (Intel Xeon)"}, {"method": "rev-vdW-DF2", "program": "VASP 6.6.1", "values": {"volume": 16.43, "a": 4.035}, "minus_measured": {"volume": 0.15, "a": 0.012}, "volume_above_measured_percent": 0.9, "magnetic_order": "none"}, {"method": "revPBE+D3", "program": "our DFT code", "values": {"volume": 15.91, "a": 3.992}, "minus_measured": {"volume": -0.37, "a": -0.031}, "volume_above_measured_percent": -2.3, "magnetic_order": "none", "vCPU_hours": 0.11, "longest_run": "Our DFT code, revPBE+D3 relaxation (4 atoms, 3,456 k-points, 4 steps): 42 s on 4 vCPUs (Intel Xeon)"}, {"method": "rVV10", "program": "VASP 6.6.1", "values": {"volume": 17.33, "a": 4.108}, "minus_measured": {"volume": 1.05, "a": 0.085}, "volume_above_measured_percent": 6.5, "magnetic_order": "none"}, {"method": "vdW-DF-cx", "program": "VASP 6.6.1", "values": {"volume": 16.11, "a": 4.009}, "minus_measured": {"volume": -0.17, "a": -0.014}, "volume_above_measured_percent": -1.0, "magnetic_order": "none"}, {"method": "vdW-DF2", "program": "VASP 6.6.1", "values": {"volume": 18.58, "a": 4.204}, "minus_measured": {"volume": 2.3, "a": 0.181}, "volume_above_measured_percent": 14.1, "magnetic_order": "none"}, {"method": "vdW-DF3-opt2", "program": "VASP 6.6.1", "values": {"volume": 16.37, "a": 4.031}, "minus_measured": {"volume": 0.09, "a": 0.008}, "volume_above_measured_percent": 0.6, "magnetic_order": "none"}], "meta-GGAs": [{"method": "LAK", "program": "VASP 6.6.1", "values": {"volume": 17.39, "a": 4.113}, "minus_measured": {"volume": 1.11, "a": 0.09}, "volume_above_measured_percent": 6.9, "magnetic_order": "none"}, {"method": "MS2", "program": "VASP 6.6.1", "values": {"volume": 16.03, "a": 4.002}, "minus_measured": {"volume": -0.25, "a": -0.021}, "volume_above_measured_percent": -1.5, "magnetic_order": "none"}, {"method": "OFR2", "program": "VASP 6.6.1", "values": {"volume": 16.12, "a": 4.01}, "minus_measured": {"volume": -0.16, "a": -0.013}, "volume_above_measured_percent": -1.0, "magnetic_order": "none"}, {"method": "revTPSS", "program": "VASP 6.6.1", "values": {"volume": 16.06, "a": 4.005}, "minus_measured": {"volume": -0.22, "a": -0.018}, "volume_above_measured_percent": -1.4, "magnetic_order": "none"}, {"method": "r²SCAN", "program": "our DFT code", "values": {"volume": 16.38, "a": 4.032}, "minus_measured": {"volume": 0.1, "a": 0.009}, "volume_above_measured_percent": 0.6, "magnetic_order": "none", "vCPU_hours": 0.62, "longest_run": "Our DFT code, r²SCAN single point (8 atoms, 216 k-points, spin-polarised, light settings): 79 s on 4 vCPUs (Intel Xeon)"}, {"method": "r²SCAN", "program": "VASP 6.6.1", "values": {"volume": 16.41, "a": 4.034}, "minus_measured": {"volume": 0.13, "a": 0.011}, "volume_above_measured_percent": 0.8, "magnetic_order": "none"}, {"method": "r²SCAN+D3", "program": "our DFT code", "values": {"volume": 16.13, "a": 4.011}, "minus_measured": {"volume": -0.15, "a": -0.012}, "volume_above_measured_percent": -0.9, "magnetic_order": "none", "vCPU_hours": 0.67, "longest_run": "Our DFT code, r²SCAN+D3 single point (8 atoms, 216 k-points, spin-polarised, light settings): 89 s on 4 vCPUs (Intel Xeon)"}, {"method": "r²SCAN+D4", "program": "our DFT code", "values": {"volume": 16.21, "a": 4.018}, "minus_measured": {"volume": -0.07, "a": -0.005}, "volume_above_measured_percent": -0.4, "magnetic_order": "none", "vCPU_hours": 0.62, "longest_run": "Our DFT code, r²SCAN+D4 single point (8 atoms, 216 k-points, spin-polarised, light settings): 81 s on 4 vCPUs (Intel Xeon)"}, {"method": "r²SCAN+rVV10", "program": "our DFT code", "values": {"volume": 16.18, "a": 4.015}, "minus_measured": {"volume": -0.1, "a": -0.008}, "volume_above_measured_percent": -0.6, "magnetic_order": "none", "vCPU_hours": 0.41, "longest_run": "Our DFT code, r²SCAN+rVV10 relaxation (4 atoms, 9×9×9 k-mesh, spin-polarised, 5 steps): 1.7 min on 4 vCPUs (Intel Xeon)"}, {"method": "r²SCAN-L", "program": "VASP 6.6.1", "values": {"volume": 16.79, "a": 4.065}, "minus_measured": {"volume": 0.51, "a": 0.042}, "volume_above_measured_percent": 3.2, "magnetic_order": "none"}, {"method": "SCAN", "program": "VASP 6.6.1", "values": {"volume": 16.19, "a": 4.016}, "minus_measured": {"volume": -0.09, "a": -0.007}, "volume_above_measured_percent": -0.5, "magnetic_order": "none"}], "hybrid functionals": [{"method": "B3LYP", "program": "our DFT code", "values": {"volume": 17.02, "a": 4.083}, "minus_measured": {"volume": 0.74, "a": 0.06}, "volume_above_measured_percent": 4.6, "magnetic_order": "ferromagnetic, too faint to trust", "vCPU_hours": 4.5, "longest_run": "Our DFT code, B3LYP single point (4 atoms, 500 k-points, spin-polarised): 3.6 min on 16 vCPUs (AMD EPYC)"}, {"method": "HSE06", "program": "our DFT code", "values": {"volume": 16.07, "a": 4.006}, "minus_measured": {"volume": -0.21, "a": -0.017}, "volume_above_measured_percent": -1.3, "magnetic_order": "none", "vCPU_hours": 2.7, "longest_run": "Our DFT code, HSE06 relaxation (4 atoms, 500 k-points, 5 steps): 3.4 min on 16 vCPUs (Intel Xeon)"}, {"method": "HSE06+D3", "program": "our DFT code", "values": {"volume": 15.37, "a": 3.947}, "minus_measured": {"volume": -0.91, "a": -0.076}, "volume_above_measured_percent": -5.6, "magnetic_order": "none", "vCPU_hours": 2.3, "longest_run": "Our DFT code, HSE06+D3 relaxation (4 atoms, 500 k-points, 6 steps): 3.5 min on 16 vCPUs (Intel Xeon)"}, {"method": "HSEsol", "program": "our DFT code", "values": {"volume": 15.67, "a": 3.972}, "minus_measured": {"volume": -0.61, "a": -0.051}, "volume_above_measured_percent": -3.8, "magnetic_order": "none", "vCPU_hours": 2.6, "longest_run": "Our DFT code, HSEsol single point (4 atoms, 500 k-points, spin-polarised): 2.8 min on 16 vCPUs (AMD EPYC)"}, {"method": "PBE0", "program": "our DFT code", "values": {"volume": 16.09, "a": 4.008}, "minus_measured": {"volume": -0.19, "a": -0.015}, "volume_above_measured_percent": -1.1, "magnetic_order": "none", "vCPU_hours": 2.4, "longest_run": "Our DFT code, PBE0 single point (4 atoms, 500 k-points, spin-polarised): 3.6 min on 16 vCPUs (AMD EPYC)"}, {"method": "r²SCAN0", "program": "our DFT code", "values": {"volume": 15.95, "a": 3.996}, "minus_measured": {"volume": -0.33, "a": -0.027}, "volume_above_measured_percent": -2.0, "magnetic_order": "none", "vCPU_hours": 2.2, "longest_run": "Our DFT code, r²SCAN0 single point (4 atoms, 500 k-points, spin-polarised): 1.8 min on 16 vCPUs (AMD EPYC)"}, {"method": "r²SCANh", "program": "our DFT code", "values": {"volume": 16.19, "a": 4.016}, "minus_measured": {"volume": -0.09, "a": -0.007}, "volume_above_measured_percent": -0.5, "magnetic_order": "none", "vCPU_hours": 2.8, "longest_run": "Our DFT code, r²SCANh relaxation (4 atoms, 500 k-points, 5 steps): 4.7 min on 16 vCPUs (Intel Xeon)"}]}, "without_a_value": [{"methods": ["r²SCAN in ABINIT"], "why": "Our set-up doesn't run it."}]}